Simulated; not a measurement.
{"formula": "ZnGeP2", "space_group": "I-42d", "property": "stiffness", "units": {"bulk modulus": "GPa"}, "notes": ["Crystals usually soften as they warm, so a modulus that is measured at room temperature tends to lie below the true one at 0 K.", "The starting structure is a measured one from the Crystallography Open Database, with 8 atoms in the primitive cell.", "A method without structure_from relaxed the crystal itself. Its time sums all of its runs on this crystal, with any search of magnetic orders. A method with structure_from starts from that ground state, whose runs its time leaves out, and so does one with relaxed_again_from, which then relaxes the crystal by its own method. Runs on elements and free atoms, which many crystals share, are mostly left out too. Machines differ, so like runs' times can differ severalfold. K-points are counted before symmetry."], "measured": [{"quantity": "bulk modulus", "value": 79, "conditions": "at room temperature, by x-ray diffraction under pressure", "source": "Block et al., Physica A: Statistical Mechanics and its Applications, 1989"}], "calculated": {"learned potentials": [{"method": "PET-MAD, Reuss's bound at 300 K, on a structure that the potential relaxed and DFT didn't", "program": "the learned potential PET-MAD", "relaxed_again_from": "r²SCAN", "calculation": "quasi-harmonic phonons in a learned potential", "values": {"bulk modulus": 72.8}, "details": {"bulk modulus": "and 74.6 at 0 K without vibrations"}, "minus_measured": {"bulk modulus": -6.2}, "vCPU_hours": 0.18, "longest_run": "The learned potential PET-MAD, relaxation, and quasi-harmonic phonons in supercells (8-atom unit cell): 2.6 min on 4 vCPUs (AMD EPYC)"}, {"method": "PET-OMAD, Reuss's bound at 300 K, on a structure that the potential relaxed and DFT didn't", "program": "the learned potential PET-OMAD", "relaxed_again_from": "r²SCAN", "calculation": "quasi-harmonic phonons in a learned potential", "values": {"bulk modulus": 78.4}, "details": {"bulk modulus": "and 80.3 at 0 K without vibrations"}, "minus_measured": {"bulk modulus": -0.6}, "vCPU_hours": 0.14, "longest_run": "The learned potential PET-OMAD, relaxation, and quasi-harmonic phonons in supercells (8-atom unit cell): 2.0 min on 4 vCPUs (AMD EPYC)"}, {"method": "PET-OMat, Reuss's bound at 300 K, on a structure that the potential relaxed and DFT didn't", "program": "the learned potential PET-OMat", "relaxed_again_from": "r²SCAN", "calculation": "quasi-harmonic phonons in a learned potential", "values": {"bulk modulus": 72.3}, "details": {"bulk modulus": "and 73.7 at 0 K without vibrations"}, "minus_measured": {"bulk modulus": -6.7}, "vCPU_hours": 0.16, "longest_run": "The learned potential PET-OMat, relaxation, and quasi-harmonic phonons in supercells (8-atom unit cell): 2.2 min on 4 vCPUs (AMD EPYC)"}], "the local density approximation": [{"method": "LDA", "program": "our DFT code", "structure_from": "LDA", "calculation": "small strains", "values": {"bulk modulus": 89.0}, "minus_measured": {"bulk modulus": 10.0}, "vCPU_hours": 0.088, "longest_run": "Our DFT code, LDA relaxation in a fixed cell for the elastic constants (8 atoms, 147 k-points, 5 steps): 23 s on 4 vCPUs (AMD EPYC)"}, {"method": "LDA, under hydrostatic pressure", "program": "our DFT code", "structure_from": "LDA", "calculation": "a calculation under pressure", "values": {"bulk modulus": 89.1}, "minus_measured": {"bulk modulus": 10.1}, "vCPU_hours": 0.15, "longest_run": "Our DFT code, LDA relaxation in a fixed cell (8 atoms, 245 k-points, 3 steps): 32 s on 4 vCPUs (Intel Xeon)"}], "GGAs": [{"method": "AM05", "program": "VASP 6.6.1", "structure_from": "AM05", "calculation": "small strains", "values": {"bulk modulus": 80.6}, "minus_measured": {"bulk modulus": 1.6}}, {"method": "AM05, under hydrostatic pressure", "program": "VASP 6.6.1", "structure_from": "AM05", "calculation": "a calculation under pressure", "values": {"bulk modulus": 80.8}, "minus_measured": {"bulk modulus": 1.8}}, {"method": "BLYP", "program": "our DFT code", "structure_from": "BLYP", "calculation": "small strains", "values": {"bulk modulus": 61.9}, "minus_measured": {"bulk modulus": -17.1}, "vCPU_hours": 0.38, "longest_run": "Our DFT code, BLYP relaxation in a fixed cell for the elastic constants (8 atoms, 288 k-points, 5 steps): 42 s on 16 vCPUs (Intel Xeon)"}, {"method": "BLYP, under hydrostatic pressure", "program": "our DFT code", "structure_from": "BLYP", "calculation": "a calculation under pressure", "values": {"bulk modulus": 62.0}, "minus_measured": {"bulk modulus": -17.0}, "vCPU_hours": 0.21, "longest_run": "Our DFT code, BLYP relaxation in a fixed cell (8 atoms, 245 k-points, 2 steps): 42 s on 4 vCPUs (Intel Xeon)"}, {"method": "PBE", "program": "our DFT code", "structure_from": "PBE", "calculation": "small strains", "values": {"bulk modulus": 74.4}, "minus_measured": {"bulk modulus": -4.6}, "vCPU_hours": 0.13, "longest_run": "Our DFT code, PBE relaxation in a fixed cell for the elastic constants (8 atoms, 147 k-points, 5 steps): 37 s on 4 vCPUs (AMD EPYC)"}, {"method": "PBE, under hydrostatic pressure", "program": "our DFT code", "structure_from": "PBE", "calculation": "a calculation under pressure", "values": {"bulk modulus": 74.5}, "minus_measured": {"bulk modulus": -4.5}, "vCPU_hours": 0.1, "longest_run": "Our DFT code, PBE relaxation in a fixed cell (8 atoms, 245 k-points, 3 steps): 18 s on 4 vCPUs (Intel Xeon)"}, {"method": "PBEsol", "program": "our DFT code", "structure_from": "PBEsol", "calculation": "small strains", "values": {"bulk modulus": 83.4}, "minus_measured": {"bulk modulus": 4.4}, "vCPU_hours": 0.099, "longest_run": "Our DFT code, PBEsol relaxation in a fixed cell for the elastic constants (8 atoms, 147 k-points, 5 steps): 24 s on 4 vCPUs (AMD EPYC)"}, {"method": "PBEsol, Reuss's bound at 300 K, on the crystal relaxed again in that", "program": "Our DFT code; the learned potential PET-OMAD; the learned potential PET-MAD; the learned potential PET-OMat", "relaxed_again_from": "r²SCAN", "calculation": "quasi-harmonic phonons", "notes": ["Learned potentials only chose its wavevectors and screened its stability."], "values": {"bulk modulus": 81.0}, "details": {"bulk modulus": "and 83.5 at 0 K without vibrations"}, "minus_measured": {"bulk modulus": 2.0}, "vCPU_hours": 23, "longest_run": "Our DFT code, PBEsol single point (32 atoms, 45 k-points, 525 eV cutoff): 2.4 min on 16 vCPUs (Intel Xeon)"}, {"method": "PBEsol, under hydrostatic pressure", "program": "our DFT code", "structure_from": "PBEsol", "calculation": "a calculation under pressure", "values": {"bulk modulus": 83.4}, "minus_measured": {"bulk modulus": 4.4}, "vCPU_hours": 0.098, "longest_run": "Our DFT code, PBEsol relaxation in a fixed cell (8 atoms, 245 k-points, 2 steps): 23 s on 4 vCPUs (Intel Xeon)"}, {"method": "revPBE", "program": "our DFT code", "structure_from": "revPBE", "calculation": "small strains", "values": {"bulk modulus": 69.8}, "minus_measured": {"bulk modulus": -9.2}, "vCPU_hours": 0.15, "longest_run": "Our DFT code, revPBE relaxation in a fixed cell for the elastic constants (8 atoms, 147 k-points, 5 steps): 41 s on 4 vCPUs (Intel Xeon)"}, {"method": "revPBE, under hydrostatic pressure", "program": "our DFT code", "structure_from": "revPBE", "calculation": "a calculation under pressure", "values": {"bulk modulus": 69.8}, "minus_measured": {"bulk modulus": -9.2}, "vCPU_hours": 0.16, "longest_run": "Our DFT code, revPBE single point with band energies (8 atoms, 147 k-points, bands at 40 k-points): 37 s on 4 vCPUs (Intel Xeon)"}, {"method": "RPBE", "program": "our DFT code", "structure_from": "RPBE", "calculation": "small strains", "values": {"bulk modulus": 68.1}, "minus_measured": {"bulk modulus": -10.9}, "vCPU_hours": 0.13, "longest_run": "Our DFT code, RPBE relaxation in a fixed cell for the elastic constants (8 atoms, 147 k-points, 5 steps): 33 s on 4 vCPUs (AMD EPYC)"}, {"method": "RPBE, under hydrostatic pressure", "program": "our DFT code", "structure_from": "RPBE", "calculation": "a calculation under pressure", "values": {"bulk modulus": 68.2}, "minus_measured": {"bulk modulus": -10.8}, "vCPU_hours": 0.23, "longest_run": "Our DFT code, RPBE relaxation in a fixed cell (8 atoms, 245 k-points, 2 steps): 56 s on 4 vCPUs (Intel Xeon)"}], "GGAs with dispersion forces": [{"method": "BEEF-vdW", "program": "VASP 6.6.1", "structure_from": "BEEF-vdW", "calculation": "small strains", "values": {"bulk modulus": 71.4}, "minus_measured": {"bulk modulus": -7.6}}, {"method": "BEEF-vdW, under hydrostatic pressure", "program": "VASP 6.6.1", "structure_from": "BEEF-vdW", "calculation": "a calculation under pressure", "values": {"bulk modulus": 72.2}, "minus_measured": {"bulk modulus": -6.8}}, {"method": "optB86b-vdW", "program": "VASP 6.6.1", "structure_from": "optB86b-vdW", "calculation": "small strains", "values": {"bulk modulus": 78.3}, "minus_measured": {"bulk modulus": -0.7}}, {"method": "optB86b-vdW, under hydrostatic pressure", "program": "VASP 6.6.1", "structure_from": "optB86b-vdW", "calculation": "a calculation under pressure", "values": {"bulk modulus": 78.4}, "minus_measured": {"bulk modulus": -0.6}}, {"method": "optB88-vdW", "program": "VASP 6.6.1", "structure_from": "optB88-vdW", "calculation": "small strains", "values": {"bulk modulus": 74.3}, "minus_measured": {"bulk modulus": -4.7}}, {"method": "optB88-vdW, under hydrostatic pressure", "program": "VASP 6.6.1", "structure_from": "optB88-vdW", "calculation": "a calculation under pressure", "values": {"bulk modulus": 74.9}, "minus_measured": {"bulk modulus": -4.1}}, {"method": "PBE+D3", "program": "our DFT code", "structure_from": "PBE+D3", "calculation": "small strains", "values": {"bulk modulus": 82.4}, "minus_measured": {"bulk modulus": 3.4}, "vCPU_hours": 0.11, "longest_run": "Our DFT code, PBE+D3 relaxation in a fixed cell for the elastic constants (8 atoms, 147 k-points, 5 steps): 26 s on 4 vCPUs (AMD EPYC)"}, {"method": "PBE+D3, under hydrostatic pressure", "program": "our DFT code", "structure_from": "PBE+D3", "calculation": "a calculation under pressure", "values": {"bulk modulus": 82.5}, "minus_measured": {"bulk modulus": 3.5}, "vCPU_hours": 0.1, "longest_run": "Our DFT code, PBE+D3 relaxation in a fixed cell (8 atoms, 245 k-points, 3 steps): 19 s on 4 vCPUs (Intel Xeon)"}, {"method": "rev-vdW-DF2", "program": "VASP 6.6.1", "structure_from": "rev-vdW-DF2", "calculation": "small strains", "values": {"bulk modulus": 76.9}, "minus_measured": {"bulk modulus": -2.1}}, {"method": "rev-vdW-DF2, under hydrostatic pressure", "program": "VASP 6.6.1", "structure_from": "rev-vdW-DF2", "calculation": "a calculation under pressure", "values": {"bulk modulus": 77.1}, "minus_measured": {"bulk modulus": -1.9}}, {"method": "revPBE+D3", "program": "our DFT code", "structure_from": "revPBE+D3", "calculation": "small strains", "values": {"bulk modulus": 85.8}, "minus_measured": {"bulk modulus": 6.8}, "vCPU_hours": 0.1, "longest_run": "Our DFT code, revPBE+D3 relaxation in a fixed cell for the elastic constants (8 atoms, 147 k-points, 5 steps): 27 s on 4 vCPUs (AMD EPYC)"}, {"method": "revPBE+D3, under hydrostatic pressure", "program": "our DFT code", "structure_from": "revPBE+D3", "calculation": "a calculation under pressure", "values": {"bulk modulus": 85.9}, "minus_measured": {"bulk modulus": 6.9}, "vCPU_hours": 0.13, "longest_run": "Our DFT code, revPBE+D3 relaxation in a fixed cell (8 atoms, 245 k-points, 3 steps): 36 s on 4 vCPUs (Intel Xeon)"}, {"method": "rVV10", "program": "VASP 6.6.1", "structure_from": "rVV10", "calculation": "small strains", "values": {"bulk modulus": 72.7}, "minus_measured": {"bulk modulus": -6.3}}, {"method": "rVV10, under hydrostatic pressure", "program": "VASP 6.6.1", "structure_from": "rVV10", "calculation": "a calculation under pressure", "values": {"bulk modulus": 72.8}, "minus_measured": {"bulk modulus": -6.2}}, {"method": "vdW-DF-cx", "program": "VASP 6.6.1", "structure_from": "vdW-DF-cx", "calculation": "small strains", "values": {"bulk modulus": 81.4}, "minus_measured": {"bulk modulus": 2.4}}, {"method": "vdW-DF-cx, under hydrostatic pressure", "program": "VASP 6.6.1", "structure_from": "vdW-DF-cx", "calculation": "a calculation under pressure", "values": {"bulk modulus": 81.7}, "minus_measured": {"bulk modulus": 2.7}}, {"method": "vdW-DF2", "program": "VASP 6.6.1", "structure_from": "vdW-DF2", "calculation": "small strains", "values": {"bulk modulus": 59.7}, "minus_measured": {"bulk modulus": -19.3}}, {"method": "vdW-DF2, under hydrostatic pressure", "program": "VASP 6.6.1", "structure_from": "vdW-DF2", "calculation": "a calculation under pressure", "values": {"bulk modulus": 58.8}, "minus_measured": {"bulk modulus": -20.2}}, {"method": "vdW-DF3-opt2", "program": "VASP 6.6.1", "structure_from": "vdW-DF3-opt2", "calculation": "small strains", "values": {"bulk modulus": 78.0}, "minus_measured": {"bulk modulus": -1.0}}, {"method": "vdW-DF3-opt2, under hydrostatic pressure", "program": "VASP 6.6.1", "structure_from": "vdW-DF3-opt2", "calculation": "a calculation under pressure", "values": {"bulk modulus": 78.4}, "minus_measured": {"bulk modulus": -0.6}}], "meta-GGAs": [{"method": "LAK", "program": "VASP 6.6.1", "structure_from": "LAK", "calculation": "small strains", "values": {"bulk modulus": 77.8}, "minus_measured": {"bulk modulus": -1.2}}, {"method": "LAK, under hydrostatic pressure", "program": "VASP 6.6.1", "structure_from": "LAK", "calculation": "a calculation under pressure", "values": {"bulk modulus": 78.1}, "minus_measured": {"bulk modulus": -0.9}}, {"method": "MS2", "program": "VASP 6.6.1", "structure_from": "MS2", "calculation": "small strains", "values": {"bulk modulus": 88.3}, "minus_measured": {"bulk modulus": 9.3}}, {"method": "OFR2", "program": "VASP 6.6.1", "structure_from": "OFR2", "calculation": "small strains", "values": {"bulk modulus": 81.7}, "minus_measured": {"bulk modulus": 2.7}}, {"method": "revTPSS", "program": "VASP 6.6.1", "structure_from": "revTPSS", "calculation": "small strains", "values": {"bulk modulus": 80.0}, "minus_measured": {"bulk modulus": 1.0}}, {"method": "r²SCAN", "program": "our DFT code", "structure_from": "r²SCAN", "calculation": "small strains", "values": {"bulk modulus": 84.4}, "minus_measured": {"bulk modulus": 5.4}, "vCPU_hours": 0.22, "longest_run": "Our DFT code, r²SCAN relaxation in a fixed cell for the elastic constants (8 atoms, 147 k-points, 5 steps): 31 s on 4 vCPUs (AMD EPYC)"}, {"method": "r²SCAN", "program": "VASP 6.6.1", "structure_from": "r²SCAN", "calculation": "small strains", "values": {"bulk modulus": 85.6}, "minus_measured": {"bulk modulus": 6.6}}, {"method": "r²SCAN+D3", "program": "our DFT code", "structure_from": "r²SCAN+D3", "calculation": "small strains", "values": {"bulk modulus": 87.7}, "minus_measured": {"bulk modulus": 8.7}, "vCPU_hours": 0.26, "longest_run": "Our DFT code, r²SCAN+D3 relaxation in a fixed cell for the elastic constants (8 atoms, 147 k-points, 5 steps): 31 s on 4 vCPUs (AMD EPYC)"}, {"method": "r²SCAN+D3, under hydrostatic pressure", "program": "our DFT code", "structure_from": "r²SCAN+D3", "calculation": "a calculation under pressure", "values": {"bulk modulus": 87.8}, "minus_measured": {"bulk modulus": 8.8}, "vCPU_hours": 0.18, "longest_run": "Our DFT code, r²SCAN+D3 relaxation in a fixed cell (8 atoms, 245 k-points, 2 steps): 45 s on 4 vCPUs (Intel Xeon)"}, {"method": "r²SCAN+D4", "program": "our DFT code", "structure_from": "r²SCAN+D4", "calculation": "small strains", "values": {"bulk modulus": 86.9}, "minus_measured": {"bulk modulus": 7.9}, "vCPU_hours": 0.27, "longest_run": "Our DFT code, r²SCAN+D4 relaxation in a fixed cell for the elastic constants (8 atoms, 147 k-points, 5 steps): 45 s on 4 vCPUs (Intel Xeon)"}, {"method": "r²SCAN+D4, under hydrostatic pressure", "program": "our DFT code", "structure_from": "r²SCAN+D4", "calculation": "a calculation under pressure", "values": {"bulk modulus": 87.0}, "minus_measured": {"bulk modulus": 8.0}, "vCPU_hours": 0.4, "longest_run": "Our DFT code, r²SCAN+D4 relaxation in a fixed cell (8 atoms, 245 k-points, 3 steps): 93 s on 4 vCPUs (Intel Xeon)"}, {"method": "r²SCAN+rVV10", "program": "our DFT code", "structure_from": "r²SCAN+rVV10", "calculation": "small strains", "values": {"bulk modulus": 87.1}, "minus_measured": {"bulk modulus": 8.1}, "vCPU_hours": 0.74, "longest_run": "Our DFT code, r²SCAN+rVV10 relaxation in a fixed cell for the elastic constants (8 atoms, 147 k-points, 5 steps): 42 s on 16 vCPUs (Intel Xeon)"}, {"method": "r²SCAN+rVV10, under hydrostatic pressure", "program": "our DFT code", "structure_from": "r²SCAN+rVV10", "calculation": "a calculation under pressure", "values": {"bulk modulus": 87.2}, "minus_measured": {"bulk modulus": 8.2}, "vCPU_hours": 0.85, "longest_run": "Our DFT code, r²SCAN+rVV10 relaxation in a fixed cell (8 atoms, 245 k-points, 2 steps): 58 s on 16 vCPUs (Intel Xeon)"}, {"method": "r²SCAN, Reuss's bound at 300 K", "program": "Our DFT code; the learned potential PET-OMAD; the learned potential PET-MAD; the learned potential PET-OMat", "structure_from": "r²SCAN", "calculation": "quasi-harmonic phonons", "notes": ["Learned potentials only chose its wavevectors and screened its stability."], "values": {"bulk modulus": 81.9}, "details": {"bulk modulus": "and 84.5 at 0 K without vibrations"}, "minus_measured": {"bulk modulus": 2.9}, "vCPU_hours": 11, "longest_run": "Our DFT code, r²SCAN single point (32 atoms, 48 k-points): 2.8 min on 16 vCPUs (Intel Xeon)"}, {"method": "r²SCAN, under hydrostatic pressure", "program": "our DFT code", "structure_from": "r²SCAN", "calculation": "a calculation under pressure", "values": {"bulk modulus": 84.5}, "minus_measured": {"bulk modulus": 5.5}, "vCPU_hours": 0.25, "longest_run": "Our DFT code, r²SCAN relaxation in a fixed cell (8 atoms, 245 k-points, 1 step): 48 s on 4 vCPUs (Intel Xeon)"}, {"method": "r²SCAN, under hydrostatic pressure", "program": "VASP 6.6.1", "structure_from": "r²SCAN", "calculation": "a calculation under pressure", "values": {"bulk modulus": 84.4}, "minus_measured": {"bulk modulus": 5.4}}, {"method": "SCAN", "program": "VASP 6.6.1", "structure_from": "SCAN", "calculation": "small strains", "values": {"bulk modulus": 85.8}, "minus_measured": {"bulk modulus": 6.8}}], "hybrid functionals": [{"method": "B3LYP", "program": "our DFT code", "structure_from": "B3LYP", "calculation": "small strains in a hybrid", "notes": ["Our DFT code strained the relaxed crystal in B3LYP. Its stresses are corrected for a coarse k-mesh by runs of r²SCAN."], "values": {"bulk modulus": 73.1}, "minus_measured": {"bulk modulus": -5.9}, "vCPU_hours": 1.5, "longest_run": "Our DFT code, B3LYP relaxation in a fixed cell for the elastic constants (8 atoms, 32 k-points, 2 steps): 83 s on 16 vCPUs (Intel Xeon)"}, {"method": "HSE06", "program": "our DFT code", "structure_from": "HSE06", "calculation": "small strains in HSE06", "notes": ["Our DFT code strained the relaxed crystal in HSE06. Its stresses are corrected for a coarse k-mesh by runs of r²SCAN."], "values": {"bulk modulus": 83.2}, "minus_measured": {"bulk modulus": 4.2}, "vCPU_hours": 2.3, "longest_run": "Our DFT code, HSE06 relaxation in a fixed cell for the elastic constants (8 atoms, 32 k-points, 4 steps): 2.2 min on 16 vCPUs (Intel Xeon)"}, {"method": "HSE06+D3", "program": "our DFT code", "structure_from": "HSE06+D3", "calculation": "small strains in HSE06", "notes": ["Our DFT code strained the relaxed crystal in HSE06+D3. Its stresses are corrected for a coarse k-mesh by runs of r²SCAN+rVV10."], "values": {"bulk modulus": 91.5}, "minus_measured": {"bulk modulus": 12.5}, "vCPU_hours": 4.1, "longest_run": "Our DFT code, HSE06+D3 relaxation in a fixed cell for the elastic constants (8 atoms, 32 k-points, 3 steps): 7.0 min on 16 vCPUs (Intel Xeon)"}, {"method": "HSEsol", "program": "our DFT code", "structure_from": "HSEsol", "calculation": "small strains in a hybrid", "notes": ["Our DFT code strained the relaxed crystal in HSEsol. Its stresses are corrected for a coarse k-mesh by runs of r²SCAN."], "values": {"bulk modulus": 89.5}, "minus_measured": {"bulk modulus": 10.5}, "vCPU_hours": 1.5, "longest_run": "Our DFT code, HSEsol relaxation in a fixed cell for the elastic constants (8 atoms, 32 k-points, 2 steps): 60 s on 16 vCPUs (Intel Xeon)"}, {"method": "PBE0", "program": "our DFT code", "structure_from": "PBE0", "calculation": "small strains in a hybrid", "notes": ["Our DFT code strained the relaxed crystal in PBE0. Its stresses are corrected for a coarse k-mesh by runs of r²SCAN."], "values": {"bulk modulus": 84.5}, "minus_measured": {"bulk modulus": 5.5}, "vCPU_hours": 2.0, "longest_run": "Our DFT code, PBE0 relaxation in a fixed cell for the elastic constants (8 atoms, 32 k-points, 3 steps): 2.4 min on 16 vCPUs (Intel Xeon)"}, {"method": "r²SCAN0", "program": "our DFT code", "structure_from": "r²SCAN0", "calculation": "small strains in a hybrid", "notes": ["Our DFT code strained the relaxed crystal in r²SCAN0. Its stresses are corrected for a coarse k-mesh by runs of r²SCAN."], "values": {"bulk modulus": 89.5}, "minus_measured": {"bulk modulus": 10.5}, "vCPU_hours": 3.5, "longest_run": "Our DFT code, r²SCAN0 relaxation in a fixed cell for the elastic constants (8 atoms, 32 k-points, 3 steps): 6.7 min on 16 vCPUs (Intel Xeon)"}, {"method": "r²SCANh", "program": "our DFT code", "structure_from": "r²SCANh", "calculation": "small strains in a hybrid", "notes": ["Our DFT code strained the relaxed crystal in r²SCANh. Its stresses are corrected for a coarse k-mesh by runs of r²SCAN."], "values": {"bulk modulus": 86.6}, "minus_measured": {"bulk modulus": 7.6}, "vCPU_hours": 2.7, "longest_run": "Our DFT code, r²SCANh relaxation in a fixed cell for the elastic constants (8 atoms, 32 k-points, 2 steps): 5.5 min on 16 vCPUs (Intel Xeon)"}], "the RPA": [{"method": "RPA", "program": "VASP 6.6.1; our DFT code", "structure_from": "r²SCAN", "calculation": "the RPA on the bulk modulus", "uncertainty_of_the_calculation": {"bulk modulus": 4.8}, "values": {"bulk modulus": 87.1}, "minus_measured": {"bulk modulus": 8.1}}], "quantum Monte Carlo and coupled clusters": [{"method": "AFQMC, under hydrostatic pressure", "program": "Our DFT code; VASP 6.6.1", "structure_from": "r²SCAN", "calculation": "AFQMC on the volume", "qualified_as": {"bulk modulus": "in a supercell of 8 atoms, carried to the infinite crystal by the RPA"}, "uncertainty_of_the_calculation": {"bulk modulus": 7.0}, "notes": ["Our DFT code calculated the energy by auxiliary-field quantum Monte Carlo (AFQMC) at 18.00, 19.89 and 21.99 Å³ per atom, in a supercell of 8 atoms at one k-point, with a basis made from PBEsol's orbitals. VASP carried it to the infinite crystal by the random-phase approximation (RPA) on Hartree–Fock orbitals. The cell's shape changes as it does under a slight pressure in r²SCAN. At each volume, r²SCAN relaxed the atoms."], "values": {"bulk modulus": 85.5}, "minus_measured": {"bulk modulus": 6.5}}]}}